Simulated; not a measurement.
{"formula": "MgWO4", "space_group": "P2/c", "property": "formation and cohesive energy", "units": {"formation energy": "eV per atom", "cohesive energy": "eV per atom"}, "notes": ["A measured enthalpy of formation is usually for about 298 K, and from the elements in their standard states. It includes zero-point motion and the heat that the compound and its elements take up from 0 K, which a calculated formation energy leaves out.", "The measured volume is a single paper's, mostly at room temperature, and other papers' can differ from it by 1 or 2%.", "The starting structure is a measured one from the Crystallography Open Database, with 12 atoms in the primitive cell.", "The ground states with a U are in PBE+U (U = 6.2 eV on W).", "A method without structure_from relaxed the crystal itself. Its time sums all of its runs on this crystal, with any search of magnetic orders. A method with structure_from starts from that ground state, whose runs its time leaves out, and so does one with relaxed_again_from, which then relaxes the crystal by its own method. Runs on elements and free atoms, which many crystals share, are mostly left out too. Machines differ, so like runs' times can differ severalfold. K-points are counted before symmetry."], "measured": [{"quantity": "enthalpy of formation", "value": -2.621, "conditions": "at room temperature, taken here to be of the form with space group P2/c", "source": "quoted by Friedrich et al., arXiv:1811.08952, 2018"}, {"quantity": "cohesive energy", "value": 6.07, "conditions": "as an enthalpy, which we made from the first enthalpy of formation above and the elements' measured enthalpies of atomisation at 298 K", "source": "for the elements, Cox et al., CODATA Key Values for Thermodynamics, 1989; McBride et al., NASA Glenn Coefficients for Calculating Thermodynamic Properties of Individual Species, 2002", "remark": "Vibrations, and the free atoms' spin–orbit coupling, usually put such a value below the cohesive energy that is calculated without them, most of all with light or with heavy elements."}], "calculated": {"learned potentials": [{"method": "PET-MAD (a learned potential that was trained on r²SCAN), at its own relaxed structure and not DFT's", "program": "UPET 0.3.1; MACE 0.3.16; ASE 3.30", "values": {"formation energy": -2.66}, "minus_measured": {"formation energy": -0.039}, "vCPU_hours": 0.85, "longest_run": "The learned potentials MACE-MPA-0, PET-MAD, PET-OMat and PET-OMATPES, relaxation in each (32 atoms): 97 s on 4 vCPUs (AMD EPYC)", "time_is_shared_with": ["PET-OMATPES"]}, {"method": "PET-OMATPES (a learned potential that was trained on r²SCAN), at its own relaxed structure and not DFT's", "program": "UPET 0.3.1; MACE 0.3.16; ASE 3.30", "values": {"formation energy": -2.61}, "minus_measured": {"formation energy": 0.011}, "vCPU_hours": 0.85, "longest_run": "The learned potentials MACE-MPA-0, PET-MAD, PET-OMat and PET-OMATPES, relaxation in each (32 atoms): 97 s on 4 vCPUs (AMD EPYC)", "time_is_shared_with": ["PET-MAD"]}], "the local density approximation": [{"method": "LDA", "program": "our DFT code", "notes": ["Its PAW files were made for PBE, and in tests two programs' LDA formation energies typically differed by 0.01 eV per atom, and by 0.02 in oxides."], "values": {"formation energy": -2.768}, "minus_measured": {"formation energy": -0.147}, "volume_above_measured_percent": -3.6, "vCPU_hours": 0.053, "longest_run": "Our DFT code, LDA relaxation (12 atoms, 72 k-points, 7 steps): 17 s on 4 vCPUs (Intel Xeon)"}], "GGAs": [{"method": "BLYP", "program": "our DFT code", "values": {"formation energy": -2.609}, "minus_measured": {"formation energy": 0.012}, "volume_above_measured_percent": 5.4, "vCPU_hours": 0.091, "longest_run": "Our DFT code, BLYP single point with band energies (12 atoms, 72 k-points, bands at 147 k-points): 33 s on 4 vCPUs (Intel Xeon)"}, {"method": "PBE", "program": "VASP 6.6.1", "values": {"formation energy": -2.431}, "minus_measured": {"formation energy": 0.19}, "volume_above_measured_percent": 3.0}, {"method": "PBE", "program": "our DFT code", "values": {"formation energy": -2.433}, "minus_measured": {"formation energy": 0.188}, "volume_above_measured_percent": 2.9, "vCPU_hours": 0.054, "longest_run": "Our DFT code, PBE relaxation (12 atoms, 72 k-points, 8 steps): 20 s on 4 vCPUs (Intel Xeon)"}, {"method": "PBEsol", "program": "our DFT code", "values": {"formation energy": -2.494}, "minus_measured": {"formation energy": 0.127}, "volume_above_measured_percent": -0.4, "vCPU_hours": 0.051, "longest_run": "Our DFT code, PBEsol relaxation (12 atoms, 72 k-points, 6 steps): 15 s on 4 vCPUs (Intel Xeon)"}, {"method": "PBEsol", "program": "VASP 6.6.1", "values": {"formation energy": -2.495}, "minus_measured": {"formation energy": 0.126}, "volume_above_measured_percent": -0.2}, {"method": "revPBE", "program": "our DFT code", "values": {"formation energy": -2.284}, "minus_measured": {"formation energy": 0.337}, "volume_above_measured_percent": 5.4, "vCPU_hours": 0.074, "longest_run": "Our DFT code, revPBE relaxation (12 atoms, 72 k-points, 9 steps): 22 s on 4 vCPUs (Intel Xeon)"}, {"method": "RPBE", "program": "our DFT code", "values": {"formation energy": -2.276}, "minus_measured": {"formation energy": 0.345}, "volume_above_measured_percent": 6.2, "vCPU_hours": 0.066, "longest_run": "Our DFT code, RPBE relaxation (12 atoms, 72 k-points, 9 steps): 22 s on 4 vCPUs (Intel Xeon)"}], "GGAs with dispersion forces": [{"method": "BEEF-vdW", "program": "VASP 6.6.1", "values": {"formation energy": -2.463}, "minus_measured": {"formation energy": 0.158}, "volume_above_measured_percent": 3.8}, {"method": "optB86b-vdW", "program": "VASP 6.6.1", "values": {"formation energy": -2.616}, "minus_measured": {"formation energy": 0.005}, "volume_above_measured_percent": 0.7}, {"method": "optB88-vdW", "program": "VASP 6.6.1", "values": {"formation energy": -2.72}, "minus_measured": {"formation energy": -0.099}, "volume_above_measured_percent": 1.3}, {"method": "PBE+D3", "program": "our DFT code", "values": {"formation energy": -2.472}, "minus_measured": {"formation energy": 0.149}, "volume_above_measured_percent": 0.7, "vCPU_hours": 0.083, "longest_run": "Our DFT code, PBE+D3 relaxation (12 atoms, 72 k-points, 7 steps): 45 s on 4 vCPUs (Intel Xeon)"}, {"method": "rev-vdW-DF2", "program": "VASP 6.6.1", "values": {"formation energy": -2.604}, "minus_measured": {"formation energy": 0.017}, "volume_above_measured_percent": 0.9}, {"method": "revPBE+D3", "program": "our DFT code", "values": {"formation energy": -2.369}, "minus_measured": {"formation energy": 0.252}, "volume_above_measured_percent": 0.8, "vCPU_hours": 0.069, "longest_run": "Our DFT code, revPBE+D3 relaxation (12 atoms, 72 k-points, 7 steps): 17 s on 4 vCPUs (Intel Xeon)"}, {"method": "rVV10", "program": "VASP 6.6.1", "values": {"formation energy": -2.651}, "minus_measured": {"formation energy": -0.03}, "volume_above_measured_percent": 2.8}, {"method": "vdW-DF-cx", "program": "VASP 6.6.1", "values": {"formation energy": -2.544}, "minus_measured": {"formation energy": 0.077}, "volume_above_measured_percent": 0.4}, {"method": "vdW-DF2", "program": "VASP 6.6.1", "values": {"formation energy": -2.816}, "minus_measured": {"formation energy": -0.195}, "volume_above_measured_percent": 6.1}, {"method": "vdW-DF3-opt2", "program": "VASP 6.6.1", "values": {"formation energy": -2.638}, "minus_measured": {"formation energy": -0.017}, "volume_above_measured_percent": 0.4}, {"method": "BEEF-vdW, with its ensemble's spread", "program": "VASP 6.6.1", "relaxed_again_from": "r²SCAN", "uncertainty_of_the_calculation": {"formation energy": 0.29}, "values": {"formation energy": -2.463}, "minus_measured": {"formation energy": 0.158}}], "meta-GGAs": [{"method": "LAK", "program": "VASP 6.6.1", "values": {"formation energy": -2.726}, "minus_measured": {"formation energy": -0.105}, "volume_above_measured_percent": 0.3}, {"method": "MS2", "program": "VASP 6.6.1", "values": {"formation energy": -2.476}, "minus_measured": {"formation energy": 0.145}, "volume_above_measured_percent": -0.9}, {"method": "revTPSS", "program": "VASP 6.6.1", "notes": ["In our tests this functional took one or more elements, which it isn't run on, to energies that seem too low by over 0.1 eV per atom. A compound could do the same."], "values": {"formation energy": -2.414}, "minus_measured": {"formation energy": 0.207}, "volume_above_measured_percent": 0.6}, {"method": "r²SCAN", "program": "our DFT code", "values": {"formation energy": -2.655, "cohesive energy": 6.16}, "minus_measured": {"formation energy": -0.034, "cohesive energy": 0.09}, "volume_above_measured_percent": -0.4, "vCPU_hours": 0.1, "longest_run": "Our DFT code, r²SCAN relaxation (12 atoms, 72 k-points, 6 steps): 22 s on 4 vCPUs (Intel Xeon)"}, {"method": "r²SCAN", "program": "VASP 6.6.1", "values": {"formation energy": -2.665, "cohesive energy": 6.15}, "minus_measured": {"formation energy": -0.044, "cohesive energy": 0.08}, "volume_above_measured_percent": -0.7}, {"method": "r²SCAN", "program": "ABINIT 10.8.3", "notes": ["With this program's PAW files, the formation energies of some oxides, nitrides and fluorides lay 0.04 to 0.07 eV per atom from another program's in tests."], "values": {"formation energy": -2.637}, "minus_measured": {"formation energy": -0.016}, "volume_above_measured_percent": -0.1}, {"method": "r²SCAN+D3", "program": "our DFT code", "values": {"formation energy": -2.675}, "minus_measured": {"formation energy": -0.054}, "volume_above_measured_percent": -1.4, "vCPU_hours": 0.11, "longest_run": "Our DFT code, r²SCAN+D3 single point with band energies (12 atoms, 72 k-points, bands at 30 k-points): 19 s on 4 vCPUs (Intel Xeon)"}, {"method": "r²SCAN+D4", "program": "our DFT code", "values": {"formation energy": -2.696}, "minus_measured": {"formation energy": -0.075}, "volume_above_measured_percent": -1.2, "vCPU_hours": 0.086, "longest_run": "Our DFT code, r²SCAN+D4 relaxation (12 atoms, 72 k-points, 5 steps): 19 s on 4 vCPUs (Intel Xeon)"}, {"method": "r²SCAN+rVV10", "program": "our DFT code", "values": {"formation energy": -2.696, "cohesive energy": 6.3}, "minus_measured": {"formation energy": -0.075, "cohesive energy": 0.23}, "volume_above_measured_percent": -1.4, "vCPU_hours": 0.27, "longest_run": "Our DFT code, r²SCAN+rVV10 relaxation (12 atoms, 72 k-points, 5 steps): 32 s on 16 vCPUs (Intel Xeon)"}, {"method": "SCAN", "program": "VASP 6.6.1", "values": {"formation energy": -2.657}, "minus_measured": {"formation energy": -0.036}, "volume_above_measured_percent": -1.5}, {"method": "r²SCAN+rVV10, corrected for spin–orbit coupling", "program": "our DFT code", "structure_from": "r²SCAN+rVV10", "spin_orbit_shift_from": {"formation energy": "r²SCAN+rVV10+SOC in our DFT code", "cohesive energy": "r²SCAN+rVV10+SOC in our DFT code"}, "values": {"formation energy": -2.687, "cohesive energy": 6.23}, "minus_measured": {"formation energy": -0.066, "cohesive energy": 0.16}, "vCPU_hours": 0.093, "longest_run": "Our DFT code, r²SCAN+rVV10+SOC single point with band energies (12 atoms, 48 k-points, bands at 14 k-points): 21 s on 16 vCPUs (Intel Xeon)"}, {"method": "r²SCAN, corrected for spin–orbit coupling", "program": "our DFT code", "structure_from": "r²SCAN", "spin_orbit_shift_from": {"formation energy": "r²SCAN+SOC in our DFT code", "cohesive energy": "r²SCAN+SOC in our DFT code"}, "values": {"formation energy": -2.645, "cohesive energy": 6.09}, "minus_measured": {"formation energy": -0.024, "cohesive energy": 0.02}, "vCPU_hours": 0.2, "longest_run": "Our DFT code, r²SCAN+SOC single point with band energies (12 atoms, 48 k-points, bands at 14 k-points): 45 s on 16 vCPUs (Intel Xeon)"}], "functionals with a Hubbard U": [{"method": "PBE+U", "program": "our DFT code", "is_fitted_to_such_measurements": true, "notes": ["The reference energies of O₂, F₂, Cl₂ and each metal with a U, and most values of U, were fitted to measured formation enthalpies, which may have included this crystal's."], "values": {"formation energy": -2.557}, "minus_measured": {"formation energy": 0.064}, "volume_above_measured_percent": 3.0, "vCPU_hours": 0.14, "longest_run": "Our DFT code, PBE+U relaxation (12 atoms, 72 k-points, 7 steps): 22 s on 4 vCPUs (Intel Xeon)"}], "hybrid functionals": [{"method": "B3LYP", "program": "our DFT code", "values": {"formation energy": -2.663}, "minus_measured": {"formation energy": -0.042}, "volume_above_measured_percent": 1.9, "vCPU_hours": 0.89, "longest_run": "Our DFT code, B3LYP single point with band energies (12 atoms, 48 k-points, bands at 5 k-points): 92 s on 16 vCPUs (Intel Xeon)"}, {"method": "HSE06", "program": "our DFT code", "values": {"formation energy": -2.453}, "minus_measured": {"formation energy": 0.168}, "volume_above_measured_percent": -0.4, "vCPU_hours": 0.62, "longest_run": "Our DFT code, HSE06 relaxation (12 atoms, 36 k-points, 6 steps): 64 s on 16 vCPUs (Intel Xeon)"}, {"method": "HSE06", "program": "VASP 6.6.1", "values": {"formation energy": -2.454}, "minus_measured": {"formation energy": 0.167}, "volume_above_measured_percent": -0.4}, {"method": "HSE06+D3", "program": "our DFT code", "values": {"formation energy": -2.459}, "minus_measured": {"formation energy": 0.162}, "volume_above_measured_percent": -2.8, "vCPU_hours": 0.68, "longest_run": "Our DFT code, HSE06+D3 relaxation (12 atoms, 36 k-points, 5 steps): 54 s on 16 vCPUs (Intel Xeon)"}, {"method": "HSEsol", "program": "our DFT code", "values": {"formation energy": -2.522}, "minus_measured": {"formation energy": 0.099}, "volume_above_measured_percent": -2.6, "vCPU_hours": 0.77, "longest_run": "Our DFT code, HSEsol relaxation (12 atoms, 36 k-points, 5 steps): 1.9 min on 16 vCPUs (Intel Xeon)"}, {"method": "PBE0", "program": "our DFT code", "values": {"formation energy": -2.464}, "minus_measured": {"formation energy": 0.157}, "volume_above_measured_percent": -0.4, "vCPU_hours": 0.63, "longest_run": "Our DFT code, PBE0 relaxation (12 atoms, 36 k-points, 6 steps): 77 s on 16 vCPUs (Intel Xeon)"}, {"method": "r²SCAN0", "program": "our DFT code", "values": {"formation energy": -2.61}, "minus_measured": {"formation energy": 0.011}, "volume_above_measured_percent": -2.3, "vCPU_hours": 0.84, "longest_run": "Our DFT code, r²SCAN0 relaxation (12 atoms, 36 k-points, 6 steps): 2.3 min on 16 vCPUs (Intel Xeon)"}, {"method": "r²SCANh", "program": "our DFT code", "values": {"formation energy": -2.636}, "minus_measured": {"formation energy": -0.015}, "volume_above_measured_percent": -1.2, "vCPU_hours": 0.42, "longest_run": "Our DFT code, r²SCANh relaxation (12 atoms, 36 k-points, 4 steps): 48 s on 16 vCPUs (Intel Xeon)"}, {"method": "HSE06, corrected for spin–orbit coupling", "program": "our DFT code", "structure_from": "HSE06", "spin_orbit_shift_from": {"formation energy": "r²SCAN+SOC in our DFT code"}, "values": {"formation energy": -2.444}, "minus_measured": {"formation energy": 0.177}, "vCPU_hours": 0.53, "longest_run": "Our DFT code, HSE06+SOC single point with band energies (12 atoms, 36 k-points, bands at 2 k-points): 1.8 min on 16 vCPUs (Intel Xeon)"}], "the RPA": [{"method": "RPA", "program": "VASP 6.6.1", "structure_from": "r²SCAN", "uncertainty_of_the_calculation": {"formation energy": 0.03, "cohesive energy": 0.05}, "notes": ["The RPA's orbitals, r²SCAN's and not PBEsol's, were chosen here partly because they matched measured energies and volumes slightly better, in tests that may have included this crystal."], "values": {"formation energy": -2.59, "cohesive energy": 5.86}, "minus_measured": {"formation energy": 0.03, "cohesive energy": -0.21}}], "quantum Monte Carlo and coupled clusters": [{"method": "AFQMC", "program": "Our DFT code; VASP 6.6.1", "structure_from": "r²SCAN", "uncertainty_of_the_calculation": {"cohesive energy": 0.09}, "notes": ["Our DFT code calculated the energy by auxiliary-field quantum Monte Carlo (AFQMC) for the structure that r²SCAN relaxed, in a supercell of 12 atoms at one k-point, with a basis made from PBEsol's orbitals. VASP carried it to the infinite crystal by the random-phase approximation (RPA) on Hartree–Fock orbitals."], "values": {"cohesive energy": 6.15}, "minus_measured": {"cohesive energy": 0.08}}, {"method": "diffusion Monte Carlo", "program": "QMCPACK 4.4.0; Quantum ESPRESSO 7.5", "structure_from": "r²SCAN", "uncertainty_of_the_calculation": {"cohesive energy": 0.09}, "notes": ["In our tests, compounds of Nb, Mo, Rh, Pd, W and Pt were bound too weakly, by up to 1.5 eV for each such atom, so the cohesive energy of MgWO₄ may be up to 0.25 eV per atom too low, beyond its error.", "Spin–orbit coupling, which is left out, lowers the free atoms by about 0.06 eV per atom, by measured or calculated levels, so the cohesive energy of MgWO₄ is too high by up to about that much, here and in a functional alike."], "values": {"cohesive energy": 6.0}, "minus_measured": {"cohesive energy": -0.07}}]}, "without_a_value": [{"methods": ["AM05 in VASP"], "why": "It ran, and gave no value of this that we count. Its report says: Elemental O couldn't be calculated in AM05, so there is no formation energy."}, {"methods": ["r²SCAN-L in VASP"], "why": "Our set-up doesn't run it."}, {"methods": ["OFR2 in VASP"], "why": "Our set-up doesn't run it."}]}